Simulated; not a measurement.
{"formula": "CrSb2", "space_group": "Pnnm", "property": "cell", "units": {"volume": "Å³ per atom", "a": "Å", "b": "Å", "c": "Å"}, "notes": ["The measured volume is a single paper's, mostly at room temperature, and other papers' can differ from it by 1 or 2%.", "A calculated cell leaves out zero-point and thermal expansion, unless its method names them.", "The starting structure is a measured one from the Crystallography Open Database, with 6 atoms in the primitive cell.", "The ground states with a U are in PBE+U (U = 2.8 eV on Cr).", "Each ground state has the lowest of a few collinear magnetic orders, which needn't be the real crystal's.", "A method without structure_from relaxed the crystal itself. Its time sums all of its runs on this crystal, with any search of magnetic orders. A method with structure_from starts from that ground state, whose runs its time leaves out, and so does one with relaxed_again_from, which then relaxes the crystal by its own method. Runs on elements and free atoms, which many crystals share, are mostly left out too. Machines differ, so like runs' times can differ severalfold. K-points are counted before symmetry."], "caution": "Some of these results are doubtful; see the notes after them.", "measured": [{"quantity": "volume", "value": 22.59, "conditions": "at an unlisted temperature", "source": "Acta Chemica Scandinavica A 33, 469, 1979; COD 9012573"}, {"quantity": "a", "value": 6.027, "conditions": "at an unlisted temperature", "source": "Acta Chemica Scandinavica A 33, 469, 1979; COD 9012573"}, {"quantity": "b", "value": 6.874, "conditions": "at an unlisted temperature", "source": "Acta Chemica Scandinavica A 33, 469, 1979; COD 9012573"}, {"quantity": "c", "value": 3.272, "conditions": "at an unlisted temperature", "source": "Acta Chemica Scandinavica A 33, 469, 1979; COD 9012573"}], "calculated": {"the local density approximation": [{"method": "LDA", "program": "our DFT code", "values": {"volume": 21.17, "a": 5.9, "b": 6.712, "c": 3.208}, "minus_measured": {"volume": -1.42, "a": -0.127, "b": -0.162, "c": -0.064}, "volume_above_measured_percent": -6.3, "magnetic_order": "antiferromagnetic", "vCPU_hours": 8.1, "longest_run": "Our DFT code, LDA single point (24 atoms, 320 k-points, spin-polarised): 5.8 min on 16 vCPUs (Intel Xeon)"}], "GGAs": [{"method": "AM05", "program": "VASP 6.6.1", "values": {"volume": 21.8, "a": 5.966, "b": 6.789, "c": 3.229}, "minus_measured": {"volume": -0.79, "a": -0.061, "b": -0.085, "c": -0.043}, "volume_above_measured_percent": -3.5, "magnetic_order": "antiferromagnetic"}, {"method": "BLYP", "program": "our DFT code", "values": {"volume": 24.94, "a": 6.121, "b": 7.064, "c": 3.462}, "minus_measured": {"volume": 2.35, "a": 0.094, "b": 0.19, "c": 0.19}, "volume_above_measured_percent": 10.4, "magnetic_order": "antiferromagnetic", "vCPU_hours": 5.6, "longest_run": "Our DFT code, BLYP relaxation (24 atoms, 32 k-points, spin-polarised, 6 steps): 4.3 min on 16 vCPUs (Intel Xeon)"}, {"method": "PBE", "program": "VASP 6.6.1", "values": {"volume": 23.05, "a": 6.04, "b": 6.907, "c": 3.315}, "minus_measured": {"volume": 0.46, "a": 0.013, "b": 0.033, "c": 0.043}, "volume_above_measured_percent": 2.0, "magnetic_order": "antiferromagnetic"}, {"method": "PBE", "program": "our DFT code", "values": {"volume": 23.05, "a": 6.039, "b": 6.908, "c": 3.315}, "minus_measured": {"volume": 0.46, "a": 0.012, "b": 0.034, "c": 0.043}, "volume_above_measured_percent": 2.0, "magnetic_order": "antiferromagnetic", "vCPU_hours": 5.8, "longest_run": "Our DFT code, PBE relaxation (24 atoms, 48 k-points, spin-polarised, 6 steps): 8.2 min on 16 vCPUs (Intel Xeon)"}, {"method": "PBEsol", "program": "our DFT code", "values": {"volume": 21.88, "a": 5.96, "b": 6.792, "c": 3.244}, "minus_measured": {"volume": -0.71, "a": -0.067, "b": -0.082, "c": -0.028}, "volume_above_measured_percent": -3.2, "magnetic_order": "antiferromagnetic", "vCPU_hours": 11, "longest_run": "Our DFT code, PBEsol relaxation (24 atoms, 80 k-points, spin-polarised, 6 steps): 11 min on 16 vCPUs (Intel Xeon)"}, {"method": "PBEsol", "program": "VASP 6.6.1", "values": {"volume": 21.9, "a": 5.959, "b": 6.793, "c": 3.246}, "minus_measured": {"volume": -0.69, "a": -0.068, "b": -0.081, "c": -0.026}, "volume_above_measured_percent": -3.1, "magnetic_order": "antiferromagnetic"}, {"method": "revPBE", "program": "our DFT code", "values": {"volume": 23.62, "a": 6.092, "b": 6.966, "c": 3.339}, "minus_measured": {"volume": 1.03, "a": 0.065, "b": 0.092, "c": 0.067}, "volume_above_measured_percent": 4.5, "magnetic_order": "antiferromagnetic", "vCPU_hours": 2.3, "longest_run": "Our DFT code, revPBE single point (12 atoms, 112 k-points, spin-polarised, light settings): 94 s on 4 vCPUs (Intel Xeon)"}, {"method": "RPBE", "program": "our DFT code", "values": {"volume": 23.83, "a": 6.111, "b": 6.989, "c": 3.348}, "minus_measured": {"volume": 1.24, "a": 0.084, "b": 0.115, "c": 0.076}, "volume_above_measured_percent": 5.5, "magnetic_order": "antiferromagnetic", "vCPU_hours": 2.9, "longest_run": "Our DFT code, RPBE single point with band energies (12 atoms, 320 k-points, bands at 260 k-points, spin-polarised): 1.8 min on 16 vCPUs (Intel Xeon)"}], "GGAs with dispersion forces": [{"method": "BEEF-vdW", "program": "VASP 6.6.1", "values": {"volume": 23.92, "a": 6.113, "b": 7.001, "c": 3.353}, "minus_measured": {"volume": 1.33, "a": 0.086, "b": 0.127, "c": 0.081}, "volume_above_measured_percent": 5.9, "magnetic_order": "antiferromagnetic"}, {"method": "optB86b-vdW", "program": "VASP 6.6.1", "values": {"volume": 22.61, "a": 6.006, "b": 6.863, "c": 3.291}, "minus_measured": {"volume": 0.02, "a": -0.021, "b": -0.011, "c": 0.019}, "volume_above_measured_percent": 0.1, "magnetic_order": "antiferromagnetic"}, {"method": "optB88-vdW", "program": "VASP 6.6.1", "values": {"volume": 23.24, "a": 6.037, "b": 6.916, "c": 3.34}, "minus_measured": {"volume": 0.65, "a": 0.01, "b": 0.042, "c": 0.068}, "volume_above_measured_percent": 2.9, "magnetic_order": "antiferromagnetic"}, {"method": "PBE+D3", "program": "our DFT code", "caution": "Some of these results are doubtful; see the notes after them.", "values": {"volume": 22.06, "a": 5.958, "b": 6.807, "c": 3.264}, "minus_measured": {"volume": -0.53, "a": -0.069, "b": -0.067, "c": -0.008}, "volume_above_measured_percent": -2.3, "magnetic_order": "antiferromagnetic", "vCPU_hours": 4.3, "longest_run": "Our DFT code, PBE+D3 relaxation (6 atoms, 270 k-points, spin-polarised, 24 steps): 3.7 min on 16 vCPUs (Intel Xeon)"}, {"method": "rev-vdW-DF2", "program": "VASP 6.6.1", "values": {"volume": 22.72, "a": 6.011, "b": 6.871, "c": 3.3}, "minus_measured": {"volume": 0.13, "a": -0.016, "b": -0.003, "c": 0.028}, "volume_above_measured_percent": 0.5, "magnetic_order": "antiferromagnetic"}, {"method": "revPBE+D3", "program": "our DFT code", "caution": "Some of these results are doubtful; see the notes after them.", "values": {"volume": 21.93, "a": 5.928, "b": 6.786, "c": 3.271}, "minus_measured": {"volume": -0.66, "a": -0.099, "b": -0.088, "c": -0.001}, "volume_above_measured_percent": -2.9, "magnetic_order": "antiferromagnetic", "vCPU_hours": 3.4, "longest_run": "Our DFT code, revPBE+D3 single point (12 atoms, 128 k-points, spin-polarised, light settings): 3.8 min on 4 vCPUs (Intel Xeon)"}, {"method": "rVV10", "program": "VASP 6.6.1", "values": {"volume": 23.76, "a": 6.066, "b": 6.967, "c": 3.374}, "minus_measured": {"volume": 1.17, "a": 0.039, "b": 0.093, "c": 0.102}, "volume_above_measured_percent": 5.2, "magnetic_order": "antiferromagnetic"}, {"method": "vdW-DF-cx", "program": "VASP 6.6.1", "values": {"volume": 22.22, "a": 5.983, "b": 6.826, "c": 3.265}, "minus_measured": {"volume": -0.37, "a": -0.044, "b": -0.048, "c": -0.007}, "volume_above_measured_percent": -1.7, "magnetic_order": "antiferromagnetic"}, {"method": "vdW-DF2", "program": "VASP 6.6.1", "values": {"volume": 26.11, "a": 6.161, "b": 7.158, "c": 3.553}, "minus_measured": {"volume": 3.52, "a": 0.134, "b": 0.284, "c": 0.281}, "volume_above_measured_percent": 15.6, "magnetic_order": "antiferromagnetic"}, {"method": "vdW-DF3-opt2", "program": "VASP 6.6.1", "values": {"volume": 22.6, "a": 6.002, "b": 6.859, "c": 3.293}, "minus_measured": {"volume": 0.01, "a": -0.025, "b": -0.015, "c": 0.021}, "volume_above_measured_percent": 0.0, "magnetic_order": "antiferromagnetic"}], "meta-GGAs": [{"method": "LAK", "program": "VASP 6.6.1", "values": {"volume": 25.13, "a": 6.238, "b": 7.143, "c": 3.383}, "minus_measured": {"volume": 2.54, "a": 0.211, "b": 0.269, "c": 0.111}, "volume_above_measured_percent": 11.2, "magnetic_order": "antiferromagnetic"}, {"method": "MS2", "program": "VASP 6.6.1", "notes": ["In our tests on magnetic metals, MS2's runs in VASP on one structure settled in states up to 0.17 eV per atom apart."], "values": {"volume": 22.5, "a": 5.973, "b": 6.871, "c": 3.289}, "minus_measured": {"volume": -0.09, "a": -0.054, "b": -0.003, "c": 0.017}, "volume_above_measured_percent": -0.4, "magnetic_order": "antiferromagnetic"}, {"method": "r²SCAN", "program": "our DFT code", "values": {"volume": 23.43, "a": 6.085, "b": 6.952, "c": 3.323}, "minus_measured": {"volume": 0.84, "a": 0.058, "b": 0.078, "c": 0.051}, "volume_above_measured_percent": 3.7, "magnetic_order": "antiferromagnetic", "vCPU_hours": 5.4, "longest_run": "Our DFT code, r²SCAN relaxation (24 atoms, 81 k-points, spin-polarised, 7 steps): 4.5 min on 16 vCPUs (AMD EPYC)"}, {"method": "r²SCAN", "program": "VASP 6.6.1", "values": {"volume": 23.47, "a": 6.081, "b": 6.955, "c": 3.329}, "minus_measured": {"volume": 0.88, "a": 0.054, "b": 0.081, "c": 0.057}, "volume_above_measured_percent": 3.9, "magnetic_order": "antiferromagnetic"}, {"method": "r²SCAN", "program": "ABINIT 10.8.3", "values": {"volume": 23.49, "a": 6.084, "b": 6.957, "c": 3.329}, "minus_measured": {"volume": 0.9, "a": 0.057, "b": 0.083, "c": 0.057}, "volume_above_measured_percent": 4.0, "magnetic_order": "antiferromagnetic"}, {"method": "r²SCAN+D3", "program": "our DFT code", "caution": "Some of these results are doubtful; see the notes after them.", "values": {"volume": 22.81, "a": 6.037, "b": 6.893, "c": 3.289}, "minus_measured": {"volume": 0.22, "a": 0.01, "b": 0.019, "c": 0.017}, "volume_above_measured_percent": 0.9, "magnetic_order": "antiferromagnetic", "vCPU_hours": 5.9, "longest_run": "Our DFT code, r²SCAN+D3 relaxation (24 atoms, 81 k-points, spin-polarised, 7 steps): 4.5 min on 16 vCPUs (AMD EPYC)"}, {"method": "r²SCAN+D4", "program": "our DFT code", "values": {"volume": 23.03, "a": 6.053, "b": 6.914, "c": 3.302}, "minus_measured": {"volume": 0.44, "a": 0.026, "b": 0.04, "c": 0.03}, "volume_above_measured_percent": 1.9, "magnetic_order": "antiferromagnetic", "vCPU_hours": 5.3, "longest_run": "Our DFT code, r²SCAN+D4 relaxation (24 atoms, 81 k-points, spin-polarised, 7 steps): 5.0 min on 16 vCPUs (AMD EPYC)"}, {"method": "r²SCAN+rVV10", "program": "our DFT code", "values": {"volume": 23.06, "a": 6.056, "b": 6.917, "c": 3.303}, "minus_measured": {"volume": 0.47, "a": 0.029, "b": 0.043, "c": 0.031}, "volume_above_measured_percent": 2.0, "magnetic_order": "antiferromagnetic", "vCPU_hours": 6.6, "longest_run": "Our DFT code, r²SCAN+rVV10 relaxation (24 atoms, 81 k-points, spin-polarised, 7 steps): 5.4 min on 16 vCPUs (AMD EPYC)"}, {"method": "SCAN", "program": "VASP 6.6.1", "values": {"volume": 22.94, "a": 6.034, "b": 6.902, "c": 3.305}, "minus_measured": {"volume": 0.35, "a": 0.007, "b": 0.028, "c": 0.033}, "volume_above_measured_percent": 1.5, "magnetic_order": "antiferromagnetic"}], "functionals with a Hubbard U": [{"method": "PBE+U", "program": "our DFT code", "values": {"volume": 25.33, "a": 6.409, "b": 7.232, "c": 3.28}, "minus_measured": {"volume": 2.74, "a": 0.382, "b": 0.358, "c": 0.008}, "volume_above_measured_percent": 12.1, "magnetic_order": "antiferromagnetic", "vCPU_hours": 2.2, "longest_run": "Our DFT code, PBE+U relaxation (6 atoms, 270 k-points, spin-polarised, 8 steps): 74 s on 16 vCPUs (Intel Xeon)"}], "hybrid functionals": [{"method": "B3LYP", "program": "our DFT code", "values": {"volume": 24.87, "a": 6.222, "b": 7.095, "c": 3.381}, "minus_measured": {"volume": 2.28, "a": 0.195, "b": 0.221, "c": 0.109}, "volume_above_measured_percent": 10.1, "magnetic_order": "antiferromagnetic, undecided", "vCPU_hours": 20, "longest_run": "Our DFT code, B3LYP relaxation (12 atoms, 48 k-points, spin-polarised, 7 steps): 28 min on 16 vCPUs (AMD EPYC)"}, {"method": "HSE06", "program": "our DFT code", "values": {"volume": 23.54, "a": 6.194, "b": 7.001, "c": 3.257}, "minus_measured": {"volume": 0.95, "a": 0.167, "b": 0.127, "c": -0.015}, "volume_above_measured_percent": 4.2, "magnetic_order": "antiferromagnetic, undecided", "vCPU_hours": 23, "longest_run": "Our DFT code, HSE06 relaxation (12 atoms, 48 k-points, spin-polarised, 6 steps): 48 min on 16 vCPUs (Intel Xeon)"}, {"method": "HSE06+D3", "program": "our DFT code", "caution": "Some of these results are doubtful; see the notes after them.", "values": {"volume": 22.15, "a": 6.042, "b": 6.848, "c": 3.211}, "minus_measured": {"volume": -0.44, "a": 0.015, "b": -0.026, "c": -0.061}, "volume_above_measured_percent": -2.0, "magnetic_order": "antiferromagnetic", "vCPU_hours": 22, "longest_run": "Our DFT code, HSE06+D3 relaxation (12 atoms, 48 k-points, spin-polarised, 12 steps): 32 min on 16 vCPUs (AMD EPYC)"}, {"method": "HSEsol", "program": "our DFT code", "values": {"volume": 22.69, "a": 6.096, "b": 6.909, "c": 3.233}, "minus_measured": {"volume": 0.1, "a": 0.069, "b": 0.035, "c": -0.039}, "volume_above_measured_percent": 0.4, "magnetic_order": "antiferromagnetic, undecided", "vCPU_hours": 17, "longest_run": "Our DFT code, HSEsol relaxation (12 atoms, 48 k-points, spin-polarised, 6 steps): 24 min on 16 vCPUs (AMD EPYC)"}, {"method": "PBE0", "program": "our DFT code", "values": {"volume": 23.46, "a": 6.181, "b": 6.99, "c": 3.258}, "minus_measured": {"volume": 0.87, "a": 0.154, "b": 0.116, "c": -0.014}, "volume_above_measured_percent": 3.9, "magnetic_order": "antiferromagnetic, undecided", "vCPU_hours": 24, "longest_run": "Our DFT code, PBE0 relaxation (12 atoms, 48 k-points, spin-polarised, 6 steps): 44 min on 16 vCPUs (Intel Xeon)"}, {"method": "r²SCAN0", "program": "our DFT code", "values": {"volume": 23.81, "a": 6.25, "b": 7.031, "c": 3.252}, "minus_measured": {"volume": 1.22, "a": 0.223, "b": 0.157, "c": -0.02}, "volume_above_measured_percent": 5.4, "magnetic_order": "antiferromagnetic, undecided", "vCPU_hours": 21, "longest_run": "Our DFT code, r²SCAN0 relaxation (12 atoms, 48 k-points, spin-polarised, 8 steps): 28 min on 16 vCPUs (AMD EPYC)"}, {"method": "r²SCANh", "program": "our DFT code", "values": {"volume": 23.55, "a": 6.138, "b": 6.983, "c": 3.297}, "minus_measured": {"volume": 0.96, "a": 0.111, "b": 0.109, "c": 0.025}, "volume_above_measured_percent": 4.2, "magnetic_order": "antiferromagnetic, undecided", "vCPU_hours": 16, "longest_run": "Our DFT code, r²SCANh relaxation (12 atoms, 48 k-points, spin-polarised, 6 steps): 22 min on 16 vCPUs (AMD EPYC)"}]}, "without_a_value": [{"methods": ["r²SCAN-L in VASP", "OFR2 in VASP"], "why": "It gave no result. The electrons did not reach self-consistency."}], "notes_on_the_results": {"notes_on_several_methods": [{"methods": ["PBE+D3", "revPBE+D3", "r²SCAN+D3", "HSE06+D3"], "note": "D3's coefficients change steeply with this crystal's size, which may have given it a false cell, energy, modulus or magnetic order."}]}}